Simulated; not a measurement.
{"formula": "Ti3Ir", "space_group": "Pm-3n", "property": "cell", "units": {"volume": "Å³ per atom", "a": "Å"}, "notes": ["The measured volume is a single paper's, mostly at room temperature, and other papers' can differ from it by 1 or 2%.", "A calculated cell leaves out zero-point and thermal expansion, unless its method names them.", "The starting structure is a measured one from the Crystallography Open Database, with 8 atoms in the primitive cell.", "Each ground state has the lowest of a few collinear magnetic orders, which needn't be the real crystal's.", "A method without structure_from relaxed the crystal itself. Its time sums all of its runs on this crystal, with any search of magnetic orders. A method with structure_from starts from that ground state, whose runs its time leaves out, and so does one with relaxed_again_from, which then relaxes the crystal by its own method. Runs on elements and free atoms, which many crystals share, are mostly left out too. Machines differ, so like runs' times can differ severalfold. K-points are counted before symmetry."], "measured": [{"quantity": "volume", "value": 15.71, "conditions": "at an unlisted temperature", "source": "Eremenko et al., Soviet Powder Metallurgy and Metal Ceramics 5, 487, 1966; COD 1537950"}, {"quantity": "a", "value": 5.009, "conditions": "at an unlisted temperature", "source": "Eremenko et al., Soviet Powder Metallurgy and Metal Ceramics 5, 487, 1966; COD 1537950"}], "calculated": {"the local density approximation": [{"method": "LDA", "program": "our DFT code", "values": {"volume": 14.78, "a": 4.908}, "minus_measured": {"volume": -0.93, "a": -0.101}, "volume_above_measured_percent": -5.9, "magnetic_order": "none", "vCPU_hours": 0.15, "longest_run": "Our DFT code, LDA single point (16 atoms, 128 k-points, spin-polarised, light settings): 17 s on 4 vCPUs (AMD EPYC)"}], "GGAs": [{"method": "AM05", "program": "VASP 6.6.1", "values": {"volume": 15.16, "a": 4.95}, "minus_measured": {"volume": -0.55, "a": -0.059}, "volume_above_measured_percent": -3.5, "magnetic_order": "none"}, {"method": "BLYP", "program": "our DFT code", "values": {"volume": 16.3, "a": 5.071}, "minus_measured": {"volume": 0.59, "a": 0.062}, "volume_above_measured_percent": 3.7, "magnetic_order": "none", "vCPU_hours": 0.18, "longest_run": "Our DFT code, BLYP single point (16 atoms, 128 k-points, spin-polarised, light settings): 28 s on 4 vCPUs (AMD EPYC)"}, {"method": "PBE", "program": "our DFT code", "values": {"volume": 15.77, "a": 5.016}, "minus_measured": {"volume": 0.06, "a": 0.007}, "volume_above_measured_percent": 0.4, "magnetic_order": "none", "vCPU_hours": 0.17, "longest_run": "Our DFT code, PBE single point (16 atoms, 128 k-points, spin-polarised, light settings): 26 s on 4 vCPUs (AMD EPYC)"}, {"method": "PBEsol", "program": "our DFT code", "values": {"volume": 15.21, "a": 4.955}, "minus_measured": {"volume": -0.5, "a": -0.054}, "volume_above_measured_percent": -3.2, "magnetic_order": "none", "vCPU_hours": 0.15, "longest_run": "Our DFT code, PBEsol single point (16 atoms, 128 k-points, spin-polarised, light settings): 19 s on 4 vCPUs (AMD EPYC)"}, {"method": "revPBE", "program": "our DFT code", "values": {"volume": 16.03, "a": 5.043}, "minus_measured": {"volume": 0.32, "a": 0.034}, "volume_above_measured_percent": 2.0, "magnetic_order": "none", "vCPU_hours": 0.19, "longest_run": "Our DFT code, revPBE single point (16 atoms, 128 k-points, spin-polarised, light settings): 34 s on 4 vCPUs (AMD EPYC)"}, {"method": "RPBE", "program": "our DFT code", "values": {"volume": 16.13, "a": 5.053}, "minus_measured": {"volume": 0.42, "a": 0.044}, "volume_above_measured_percent": 2.7, "magnetic_order": "none", "vCPU_hours": 0.2, "longest_run": "Our DFT code, RPBE single point (16 atoms, 128 k-points, spin-polarised, light settings): 36 s on 4 vCPUs (AMD EPYC)"}], "GGAs with dispersion forces": [{"method": "BEEF-vdW", "program": "VASP 6.6.1", "values": {"volume": 15.8, "a": 5.018}, "minus_measured": {"volume": 0.09, "a": 0.009}, "volume_above_measured_percent": 0.6, "magnetic_order": "none"}, {"method": "optB86b-vdW", "program": "VASP 6.6.1", "values": {"volume": 15.42, "a": 4.978}, "minus_measured": {"volume": -0.29, "a": -0.031}, "volume_above_measured_percent": -1.9, "magnetic_order": "none"}, {"method": "optB88-vdW", "program": "VASP 6.6.1", "values": {"volume": 15.61, "a": 4.998}, "minus_measured": {"volume": -0.1, "a": -0.011}, "volume_above_measured_percent": -0.6, "magnetic_order": "none"}, {"method": "PBE+D3", "program": "our DFT code", "values": {"volume": 15.13, "a": 4.947}, "minus_measured": {"volume": -0.58, "a": -0.062}, "volume_above_measured_percent": -3.7, "magnetic_order": "none", "vCPU_hours": 0.16, "longest_run": "Our DFT code, PBE+D3 single point (16 atoms, 128 k-points, spin-polarised, light settings): 20 s on 4 vCPUs (AMD EPYC)"}, {"method": "rev-vdW-DF2", "program": "VASP 6.6.1", "values": {"volume": 15.45, "a": 4.981}, "minus_measured": {"volume": -0.26, "a": -0.028}, "volume_above_measured_percent": -1.7, "magnetic_order": "none"}, {"method": "revPBE+D3", "program": "our DFT code", "values": {"volume": 14.82, "a": 4.913}, "minus_measured": {"volume": -0.89, "a": -0.096}, "volume_above_measured_percent": -5.7, "magnetic_order": "none", "vCPU_hours": 0.18, "longest_run": "Our DFT code, revPBE+D3 single point (16 atoms, 128 k-points, spin-polarised, light settings): 18 s on 4 vCPUs (AMD EPYC)"}, {"method": "rVV10", "program": "VASP 6.6.1", "values": {"volume": 16.0, "a": 5.04}, "minus_measured": {"volume": 0.29, "a": 0.031}, "volume_above_measured_percent": 1.8, "magnetic_order": "none"}, {"method": "vdW-DF-cx", "program": "VASP 6.6.1", "values": {"volume": 15.25, "a": 4.96}, "minus_measured": {"volume": -0.46, "a": -0.049}, "volume_above_measured_percent": -2.9, "magnetic_order": "none"}, {"method": "vdW-DF2", "program": "VASP 6.6.1", "values": {"volume": 16.62, "a": 5.104}, "minus_measured": {"volume": 0.91, "a": 0.095}, "volume_above_measured_percent": 5.8, "magnetic_order": "none"}, {"method": "vdW-DF3-opt2", "program": "VASP 6.6.1", "values": {"volume": 15.39, "a": 4.975}, "minus_measured": {"volume": -0.32, "a": -0.034}, "volume_above_measured_percent": -2.0, "magnetic_order": "none"}], "meta-GGAs": [{"method": "LAK", "program": "VASP 6.6.1", "values": {"volume": 16.17, "a": 5.058}, "minus_measured": {"volume": 0.46, "a": 0.049}, "volume_above_measured_percent": 2.9, "magnetic_order": "ferrimagnetic, undecided"}, {"method": "MS2", "program": "VASP 6.6.1", "notes": ["In our tests on magnetic metals, MS2's runs in VASP on one structure settled in states up to 0.17 eV per atom apart."], "values": {"volume": 15.48, "a": 4.985}, "minus_measured": {"volume": -0.23, "a": -0.024}, "volume_above_measured_percent": -1.4, "magnetic_order": "ferrimagnetic"}, {"method": "revTPSS", "program": "VASP 6.6.1", "values": {"volume": 15.34, "a": 4.969}, "minus_measured": {"volume": -0.37, "a": -0.04}, "volume_above_measured_percent": -2.4, "magnetic_order": "none"}, {"method": "r²SCAN", "program": "our DFT code", "values": {"volume": 15.66, "a": 5.004}, "minus_measured": {"volume": -0.05, "a": -0.005}, "volume_above_measured_percent": -0.3, "magnetic_order": "ferrimagnetic", "vCPU_hours": 0.65, "longest_run": "Our DFT code, r²SCAN single point (16 atoms, 128 k-points, spin-polarised, light settings): 69 s on 4 vCPUs (AMD EPYC)"}, {"method": "r²SCAN", "program": "VASP 6.6.1", "values": {"volume": 15.66, "a": 5.003}, "minus_measured": {"volume": -0.05, "a": -0.006}, "volume_above_measured_percent": -0.3, "magnetic_order": "ferrimagnetic, undecided"}, {"method": "r²SCAN+D3", "program": "our DFT code", "values": {"volume": 15.37, "a": 4.972}, "minus_measured": {"volume": -0.34, "a": -0.037}, "volume_above_measured_percent": -2.2, "magnetic_order": "ferrimagnetic, undecided", "vCPU_hours": 0.47, "longest_run": "Our DFT code, r²SCAN+D3 single point (8 atoms, 256 k-points, spin-polarised, light settings): 46 s on 4 vCPUs (AMD EPYC)"}, {"method": "r²SCAN+D4", "program": "our DFT code", "values": {"volume": 15.55, "a": 4.992}, "minus_measured": {"volume": -0.16, "a": -0.017}, "volume_above_measured_percent": -1.0, "magnetic_order": "ferrimagnetic", "vCPU_hours": 0.67, "longest_run": "Our DFT code, r²SCAN+D4 single point (8 atoms, 256 k-points, spin-polarised, light settings): 61 s on 4 vCPUs (AMD EPYC)"}, {"method": "r²SCAN+rVV10", "program": "our DFT code", "values": {"volume": 15.52, "a": 4.989}, "minus_measured": {"volume": -0.19, "a": -0.02}, "volume_above_measured_percent": -1.2, "magnetic_order": "ferrimagnetic", "vCPU_hours": 0.78, "longest_run": "Our DFT code, r²SCAN+rVV10 single point (8 atoms, 256 k-points, spin-polarised, light settings): 69 s on 4 vCPUs (AMD EPYC)"}, {"method": "SCAN", "program": "VASP 6.6.1", "values": {"volume": 15.42, "a": 4.978}, "minus_measured": {"volume": -0.29, "a": -0.031}, "volume_above_measured_percent": -1.8, "magnetic_order": "ferrimagnetic"}], "hybrid functionals": [{"method": "B3LYP", "program": "our DFT code", "values": {"volume": 15.96, "a": 5.035}, "minus_measured": {"volume": 0.25, "a": 0.026}, "volume_above_measured_percent": 1.6, "magnetic_order": "ferromagnetic, undecided", "vCPU_hours": 8.1, "longest_run": "Our DFT code, B3LYP relaxation (8 atoms, 5×5×5 k-mesh, spin-polarised, 5 steps): 9.2 min on 16 vCPUs (Intel Xeon)"}, {"method": "HSE06", "program": "our DFT code", "values": {"volume": 15.55, "a": 4.992}, "minus_measured": {"volume": -0.16, "a": -0.017}, "volume_above_measured_percent": -1.0, "magnetic_order": "ferromagnetic, undecided", "vCPU_hours": 5.1, "longest_run": "Our DFT code, HSE06 relaxation (8 atoms, 5×5×5 k-mesh, spin-polarised, 4 steps): 5.0 min on 16 vCPUs (AMD EPYC)"}, {"method": "HSE06+D3", "program": "our DFT code", "values": {"volume": 14.76, "a": 4.906}, "minus_measured": {"volume": -0.95, "a": -0.103}, "volume_above_measured_percent": -6.1, "magnetic_order": "ferromagnetic, undecided", "vCPU_hours": 7.6, "longest_run": "Our DFT code, HSE06+D3 relaxation (8 atoms, 5×5×5 k-mesh, spin-polarised, 7 steps): 17 min on 16 vCPUs (Intel Xeon)"}, {"method": "HSEsol", "program": "our DFT code", "values": {"volume": 15.18, "a": 4.952}, "minus_measured": {"volume": -0.53, "a": -0.057}, "volume_above_measured_percent": -3.4, "magnetic_order": "ferromagnetic, undecided", "vCPU_hours": 6.4, "longest_run": "Our DFT code, HSEsol relaxation (8 atoms, 5×5×5 k-mesh, spin-polarised, 7 steps): 8.7 min on 16 vCPUs (AMD EPYC)"}, {"method": "PBE0", "program": "our DFT code", "values": {"volume": 15.53, "a": 4.99}, "minus_measured": {"volume": -0.18, "a": -0.019}, "volume_above_measured_percent": -1.1, "magnetic_order": "ferrimagnetic", "vCPU_hours": 6.9, "longest_run": "Our DFT code, PBE0 relaxation (8 atoms, 5×5×5 k-mesh, spin-polarised, 6 steps): 8.1 min on 16 vCPUs (AMD EPYC)"}, {"method": "r²SCAN0", "program": "our DFT code", "values": {"volume": 15.47, "a": 4.983}, "minus_measured": {"volume": -0.24, "a": -0.026}, "volume_above_measured_percent": -1.5, "magnetic_order": "ferromagnetic", "vCPU_hours": 5.7, "longest_run": "Our DFT code, r²SCAN0 relaxation (8 atoms, 5×5×5 k-mesh, spin-polarised, 6 steps): 5.7 min on 16 vCPUs (AMD EPYC)"}, {"method": "r²SCANh", "program": "our DFT code", "values": {"volume": 15.58, "a": 4.996}, "minus_measured": {"volume": -0.13, "a": -0.013}, "volume_above_measured_percent": -0.8, "magnetic_order": "ferromagnetic", "vCPU_hours": 4.3, "longest_run": "Our DFT code, r²SCANh relaxation (8 atoms, 5×5×5 k-mesh, spin-polarised, 5 steps): 3.9 min on 16 vCPUs (AMD EPYC)"}]}, "without_a_value": [{"methods": ["OFR2 in VASP"], "why": "It gave no result. The electrons settled in another state when the bands were calculated."}], "notes_on_the_results": {"notes_on_several_methods": [{"methods": ["LAK", "r²SCAN", "SCAN"], "note": "Its ground state is ferrimagnetic by opposed spins, unequal in size or number, on sites that are all alike in the starting structure."}]}}